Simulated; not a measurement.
{"formula": "Er2CdS4", "space_group": "Fd-3m", "property": "cell", "units": {"volume": "Å³ per atom", "a": "Å"}, "notes": ["The measured volume is a single paper's, mostly at room temperature, and other papers' can differ from it by 1 or 2%.", "A calculated cell leaves out zero-point and thermal expansion, unless its method names them.", "The starting structure is a measured one from the Crystallography Open Database, with 14 atoms in the primitive cell.", "Our PAW files hold the 4f electrons of Er in the core, as those of a trivalent ion, so its 4f moments and levels are left out unless a method treats that shell by name.", "A method without structure_from relaxed the crystal itself. Its time sums all of its runs on this crystal, with any search of magnetic orders. A method with structure_from starts from that ground state, whose runs its time leaves out, and so does one with relaxed_again_from, which then relaxes the crystal by its own method. Runs on elements and free atoms, which many crystals share, are mostly left out too. Machines differ, so like runs' times can differ severalfold. K-points are counted before symmetry."], "measured": [{"quantity": "volume", "value": 24.42, "conditions": "at an unlisted temperature", "source": "Tomas et al., Materials Research Bulletin 13, 857, 1978; COD 1525393"}, {"quantity": "a", "value": 11.1, "conditions": "at an unlisted temperature", "source": "Tomas et al., Materials Research Bulletin 13, 857, 1978; COD 1525393"}], "calculated": {"the local density approximation": [{"method": "LDA", "program": "our DFT code", "values": {"volume": 23.36, "a": 10.937}, "minus_measured": {"volume": -1.06, "a": -0.163}, "volume_above_measured_percent": -4.3, "vCPU_hours": 0.17, "longest_run": "Our DFT code, LDA relaxation (14 atoms, 4×4×4 k-mesh, 5 steps): 47 s on 4 vCPUs (Intel Xeon)"}], "GGAs": [{"method": "AM05", "program": "VASP 6.6.1", "values": {"volume": 24.28, "a": 11.079}, "minus_measured": {"volume": -0.14, "a": -0.021}, "volume_above_measured_percent": -0.6}, {"method": "BLYP", "program": "our DFT code", "values": {"volume": 26.43, "a": 11.396}, "minus_measured": {"volume": 2.01, "a": 0.296}, "volume_above_measured_percent": 8.2, "vCPU_hours": 0.12, "longest_run": "Our DFT code, BLYP relaxation (14 atoms, 3×3×3 k-mesh, 6 steps): 50 s on 4 vCPUs (Intel Xeon)"}, {"method": "PBE", "program": "VASP 6.6.1", "values": {"volume": 25.21, "a": 11.218}, "minus_measured": {"volume": 0.79, "a": 0.118}, "volume_above_measured_percent": 3.2}, {"method": "PBE", "program": "our DFT code", "values": {"volume": 25.2, "a": 11.216}, "minus_measured": {"volume": 0.78, "a": 0.116}, "volume_above_measured_percent": 3.2, "vCPU_hours": 0.11, "longest_run": "Our DFT code, PBE relaxation (14 atoms, 3×3×3 k-mesh, 5 steps): 40 s on 4 vCPUs (Intel Xeon)"}, {"method": "PBEsol", "program": "our DFT code", "values": {"volume": 24.1, "a": 11.051}, "minus_measured": {"volume": -0.32, "a": -0.049}, "volume_above_measured_percent": -1.3, "vCPU_hours": 0.15, "longest_run": "Our DFT code, PBEsol relaxation (14 atoms, 4×4×4 k-mesh, 5 steps): 49 s on 4 vCPUs (Intel Xeon)"}, {"method": "PBEsol", "program": "VASP 6.6.1", "values": {"volume": 24.11, "a": 11.052}, "minus_measured": {"volume": -0.31, "a": -0.048}, "volume_above_measured_percent": -1.3}, {"method": "revPBE", "program": "our DFT code", "values": {"volume": 25.84, "a": 11.311}, "minus_measured": {"volume": 1.42, "a": 0.211}, "volume_above_measured_percent": 5.8, "vCPU_hours": 0.13, "longest_run": "Our DFT code, revPBE relaxation (14 atoms, 3×3×3 k-mesh, 6 steps): 48 s on 4 vCPUs (Intel Xeon)"}, {"method": "RPBE", "program": "our DFT code", "values": {"volume": 26.08, "a": 11.346}, "minus_measured": {"volume": 1.66, "a": 0.246}, "volume_above_measured_percent": 6.8, "vCPU_hours": 0.14, "longest_run": "Our DFT code, RPBE relaxation (14 atoms, 3×3×3 k-mesh, 6 steps): 52 s on 4 vCPUs (Intel Xeon)"}], "GGAs with dispersion forces": [{"method": "BEEF-vdW", "program": "VASP 6.6.1", "values": {"volume": 25.49, "a": 11.259}, "minus_measured": {"volume": 1.07, "a": 0.159}, "volume_above_measured_percent": 4.4}, {"method": "optB86b-vdW", "program": "VASP 6.6.1", "values": {"volume": 24.6, "a": 11.127}, "minus_measured": {"volume": 0.18, "a": 0.027}, "volume_above_measured_percent": 0.7}, {"method": "optB88-vdW", "program": "VASP 6.6.1", "values": {"volume": 24.94, "a": 11.178}, "minus_measured": {"volume": 0.52, "a": 0.078}, "volume_above_measured_percent": 2.1}, {"method": "PBE+D3", "program": "our DFT code", "values": {"volume": 24.38, "a": 11.094}, "minus_measured": {"volume": -0.04, "a": -0.006}, "volume_above_measured_percent": -0.2, "vCPU_hours": 0.12, "longest_run": "Our DFT code, PBE+D3 relaxation (14 atoms, 3×3×3 k-mesh, 5 steps): 37 s on 4 vCPUs (Intel Xeon)"}, {"method": "rev-vdW-DF2", "program": "VASP 6.6.1", "values": {"volume": 24.65, "a": 11.135}, "minus_measured": {"volume": 0.23, "a": 0.035}, "volume_above_measured_percent": 0.9}, {"method": "revPBE+D3", "program": "our DFT code", "values": {"volume": 24.18, "a": 11.063}, "minus_measured": {"volume": -0.24, "a": -0.037}, "volume_above_measured_percent": -1.0, "vCPU_hours": 0.12, "longest_run": "Our DFT code, revPBE+D3 relaxation (14 atoms, 3×3×3 k-mesh, 5 steps): 40 s on 4 vCPUs (Intel Xeon)"}, {"method": "rVV10", "program": "VASP 6.6.1", "values": {"volume": 25.37, "a": 11.242}, "minus_measured": {"volume": 0.95, "a": 0.142}, "volume_above_measured_percent": 3.9}, {"method": "vdW-DF-cx", "program": "VASP 6.6.1", "values": {"volume": 24.31, "a": 11.084}, "minus_measured": {"volume": -0.11, "a": -0.016}, "volume_above_measured_percent": -0.4}, {"method": "vdW-DF2", "program": "VASP 6.6.1", "values": {"volume": 26.7, "a": 11.435}, "minus_measured": {"volume": 2.28, "a": 0.335}, "volume_above_measured_percent": 9.3}, {"method": "vdW-DF3-opt2", "program": "VASP 6.6.1", "values": {"volume": 24.51, "a": 11.114}, "minus_measured": {"volume": 0.09, "a": 0.014}, "volume_above_measured_percent": 0.4}], "meta-GGAs": [{"method": "LAK", "program": "VASP 6.6.1", "values": {"volume": 25.49, "a": 11.26}, "minus_measured": {"volume": 1.07, "a": 0.16}, "volume_above_measured_percent": 4.4}, {"method": "MS2", "program": "VASP 6.6.1", "values": {"volume": 24.55, "a": 11.12}, "minus_measured": {"volume": 0.13, "a": 0.02}, "volume_above_measured_percent": 0.5}, {"method": "OFR2", "program": "VASP 6.6.1", "values": {"volume": 24.23, "a": 11.071}, "minus_measured": {"volume": -0.19, "a": -0.029}, "volume_above_measured_percent": -0.8}, {"method": "revTPSS", "program": "VASP 6.6.1", "values": {"volume": 24.85, "a": 11.165}, "minus_measured": {"volume": 0.43, "a": 0.065}, "volume_above_measured_percent": 1.8}, {"method": "r²SCAN", "program": "our DFT code", "values": {"volume": 24.78, "a": 11.155}, "minus_measured": {"volume": 0.36, "a": 0.055}, "volume_above_measured_percent": 1.5, "vCPU_hours": 0.11, "longest_run": "Our DFT code, r²SCAN single point (14 atoms, 3×3×3 k-mesh, spin-polarised): 27 s on 4 vCPUs (Intel Xeon)"}, {"method": "r²SCAN", "program": "VASP 6.6.1", "values": {"volume": 24.74, "a": 11.148}, "minus_measured": {"volume": 0.32, "a": 0.048}, "volume_above_measured_percent": 1.3}, {"method": "r²SCAN+D3", "program": "our DFT code", "values": {"volume": 24.45, "a": 11.105}, "minus_measured": {"volume": 0.03, "a": 0.005}, "volume_above_measured_percent": 0.1, "vCPU_hours": 0.12, "longest_run": "Our DFT code, r²SCAN+D3 single point (14 atoms, 3×3×3 k-mesh, spin-polarised): 25 s on 4 vCPUs (Intel Xeon)"}, {"method": "r²SCAN+D4", "program": "our DFT code", "values": {"volume": 24.56, "a": 11.121}, "minus_measured": {"volume": 0.14, "a": 0.021}, "volume_above_measured_percent": 0.6, "vCPU_hours": 0.1, "longest_run": "Our DFT code, r²SCAN+D4 single point (14 atoms, 3×3×3 k-mesh, spin-polarised): 24 s on 4 vCPUs (Intel Xeon)"}, {"method": "r²SCAN+rVV10", "program": "our DFT code", "values": {"volume": 24.48, "a": 11.109}, "minus_measured": {"volume": 0.06, "a": 0.009}, "volume_above_measured_percent": 0.2, "vCPU_hours": 0.1, "longest_run": "Our DFT code, r²SCAN+rVV10 single point (14 atoms, 3×3×3 k-mesh, spin-polarised): 31 s on 4 vCPUs (Intel Xeon)"}, {"method": "SCAN", "program": "VASP 6.6.1", "values": {"volume": 24.48, "a": 11.109}, "minus_measured": {"volume": 0.06, "a": 0.009}, "volume_above_measured_percent": 0.2}], "hybrid functionals": [{"method": "B3LYP", "program": "our DFT code", "values": {"volume": 25.8, "a": 11.306}, "minus_measured": {"volume": 1.38, "a": 0.206}, "volume_above_measured_percent": 5.7, "vCPU_hours": 0.62, "longest_run": "Our DFT code, B3LYP relaxation (14 atoms, 16 k-points, 5 steps): 96 s on 16 vCPUs (Intel Xeon)"}, {"method": "HSE06", "program": "our DFT code", "values": {"volume": 24.88, "a": 11.169}, "minus_measured": {"volume": 0.46, "a": 0.069}, "volume_above_measured_percent": 1.9, "vCPU_hours": 0.68, "longest_run": "Our DFT code, HSE06 relaxation (14 atoms, 16 k-points, 3 steps): 1.8 min on 16 vCPUs (Intel Xeon)"}, {"method": "HSE06+D3", "program": "our DFT code", "values": {"volume": 23.91, "a": 11.022}, "minus_measured": {"volume": -0.51, "a": -0.078}, "volume_above_measured_percent": -2.1, "vCPU_hours": 0.53, "longest_run": "Our DFT code, HSE06+D3 relaxation (14 atoms, 16 k-points, 5 steps): 78 s on 16 vCPUs (AMD EPYC)"}, {"method": "HSEsol", "program": "our DFT code", "values": {"volume": 24.11, "a": 11.053}, "minus_measured": {"volume": -0.31, "a": -0.047}, "volume_above_measured_percent": -1.3, "vCPU_hours": 1.2, "longest_run": "Our DFT code, HSEsol relaxation (14 atoms, 16 k-points, 5 steps): 3.3 min on 16 vCPUs (Intel Xeon)"}, {"method": "PBE0", "program": "our DFT code", "values": {"volume": 24.78, "a": 11.155}, "minus_measured": {"volume": 0.36, "a": 0.055}, "volume_above_measured_percent": 1.5, "vCPU_hours": 0.83, "longest_run": "Our DFT code, PBE0 relaxation (14 atoms, 16 k-points, 2 steps): 2.4 min on 16 vCPUs (Intel Xeon)"}, {"method": "r²SCAN0", "program": "our DFT code", "values": {"volume": 24.64, "a": 11.134}, "minus_measured": {"volume": 0.22, "a": 0.034}, "volume_above_measured_percent": 0.9, "vCPU_hours": 0.78, "longest_run": "Our DFT code, r²SCAN0 relaxation (14 atoms, 16 k-points, 4 steps): 2.2 min on 16 vCPUs (Intel Xeon)"}, {"method": "r²SCANh", "program": "our DFT code", "values": {"volume": 24.72, "a": 11.144}, "minus_measured": {"volume": 0.3, "a": 0.044}, "volume_above_measured_percent": 1.2, "vCPU_hours": 0.66, "longest_run": "Our DFT code, r²SCANh relaxation (14 atoms, 16 k-points, 4 steps): 87 s on 16 vCPUs (Intel Xeon)"}]}, "without_a_value": [{"methods": ["HSE06 in VASP"], "why": "Our set-up doesn't run it."}, {"methods": ["r²SCAN in ABINIT"], "why": "Our set-up doesn't run it."}, {"methods": ["r²SCAN-L in VASP"], "why": "Our set-up doesn't run it."}]}